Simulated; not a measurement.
{"formula": "Ba2V2Te2O11", "space_group": "P2_1/m", "property": "cell", "units": {"volume": "Å³ per atom", "a": "Å", "b": "Å", "c": "Å", "β": "degrees"}, "notes": ["The measured volume is a single paper's, mostly at room temperature, and other papers' can differ from it by 1 or 2%.", "A calculated cell leaves out zero-point and thermal expansion, unless its method names them.", "The starting structure is a measured one from the Crystallography Open Database, with 34 atoms in the primitive cell.", "The ground states with a U are in PBE+U (U = 2.4 eV on V).", "The measured cell has been carried to the calculated one's setting, which needn't be its paper's.", "A method without structure_from relaxed the crystal itself. Its time sums all of its runs on this crystal, with any search of magnetic orders. A method with structure_from starts from that ground state, whose runs its time leaves out, and so does one with relaxed_again_from, which then relaxes the crystal by its own method. Runs on elements and free atoms, which many crystals share, are mostly left out too. Machines differ, so like runs' times can differ severalfold. K-points are counted before symmetry."], "measured": [{"quantity": "volume", "value": 16.18, "conditions": "at an unlisted temperature", "source": "Zhang et al., Inorganic Chemistry, 2010; COD 4317374"}, {"quantity": "a", "value": 7.508, "conditions": "at an unlisted temperature", "source": "Zhang et al., Inorganic Chemistry, 2010; COD 4317374"}, {"quantity": "b", "value": 7.669, "conditions": "at an unlisted temperature", "source": "Zhang et al., Inorganic Chemistry, 2010; COD 4317374"}, {"quantity": "c", "value": 9.571, "conditions": "at an unlisted temperature", "source": "Zhang et al., Inorganic Chemistry, 2010; COD 4317374"}, {"quantity": "β", "value": 93.57, "conditions": "at an unlisted temperature", "source": "Zhang et al., Inorganic Chemistry, 2010; COD 4317374"}], "calculated": {"the local density approximation": [{"method": "LDA", "program": "our DFT code", "values": {"volume": 15.16, "a": 7.309, "b": 7.538, "c": 9.371, "β": 93.43}, "minus_measured": {"volume": -1.02, "a": -0.199, "b": -0.131, "c": -0.2, "β": -0.14}, "volume_above_measured_percent": -6.3, "vCPU_hours": 0.4, "longest_run": "Our DFT code, LDA single point (34 atoms, 3×3×3 k-mesh, spin-polarised): 24 s on 16 vCPUs (Intel Xeon)"}], "GGAs": [{"method": "AM05", "program": "VASP 6.6.1", "values": {"volume": 16.39, "a": 7.552, "b": 7.688, "c": 9.622, "β": 93.91}, "minus_measured": {"volume": 0.21, "a": 0.044, "b": 0.019, "c": 0.051, "β": 0.34}, "volume_above_measured_percent": 1.3}, {"method": "BLYP", "program": "our DFT code", "values": {"volume": 17.99, "a": 7.82, "b": 7.889, "c": 9.941, "β": 94.28}, "minus_measured": {"volume": 1.81, "a": 0.312, "b": 0.22, "c": 0.37, "β": 0.71}, "volume_above_measured_percent": 11.2, "vCPU_hours": 0.32, "longest_run": "Our DFT code, BLYP single point (34 atoms, 72 k-points): 19 s on 16 vCPUs (Intel Xeon)"}, {"method": "PBE", "program": "VASP 6.6.1", "values": {"volume": 17.02, "a": 7.658, "b": 7.771, "c": 9.75, "β": 93.98}, "minus_measured": {"volume": 0.84, "a": 0.15, "b": 0.102, "c": 0.179, "β": 0.41}, "volume_above_measured_percent": 5.2}, {"method": "PBE", "program": "our DFT code", "values": {"volume": 17.05, "a": 7.659, "b": 7.778, "c": 9.751, "β": 93.99}, "minus_measured": {"volume": 0.87, "a": 0.151, "b": 0.109, "c": 0.18, "β": 0.42}, "volume_above_measured_percent": 5.4, "vCPU_hours": 0.39, "longest_run": "Our DFT code, PBE relaxation (34 atoms, 3×3×3 k-mesh, 9 steps): 25 s on 16 vCPUs (AMD EPYC)"}, {"method": "PBEsol", "program": "our DFT code", "values": {"volume": 15.93, "a": 7.455, "b": 7.644, "c": 9.526, "β": 93.63}, "minus_measured": {"volume": -0.25, "a": -0.053, "b": -0.025, "c": -0.045, "β": 0.06}, "volume_above_measured_percent": -1.5, "vCPU_hours": 0.35, "longest_run": "Our DFT code, PBEsol single point with band energies (34 atoms, 3×3×3 k-mesh, bands at 60 k-points): 23 s on 16 vCPUs (Intel Xeon)"}, {"method": "PBEsol", "program": "VASP 6.6.1", "values": {"volume": 15.93, "a": 7.457, "b": 7.641, "c": 9.527, "β": 93.65}, "minus_measured": {"volume": -0.25, "a": -0.051, "b": -0.028, "c": -0.044, "β": 0.08}, "volume_above_measured_percent": -1.5}, {"method": "revPBE", "program": "our DFT code", "values": {"volume": 18.02, "a": 7.829, "b": 7.883, "c": 9.955, "β": 94.32}, "minus_measured": {"volume": 1.84, "a": 0.321, "b": 0.214, "c": 0.384, "β": 0.75}, "volume_above_measured_percent": 11.4, "vCPU_hours": 0.32, "longest_run": "Our DFT code, revPBE single point with band energies (34 atoms, 3×3×3 k-mesh, bands at 55 k-points): 18 s on 16 vCPUs (AMD EPYC)"}, {"method": "RPBE", "program": "our DFT code", "values": {"volume": 18.35, "a": 7.881, "b": 7.92, "c": 10.026, "β": 94.34}, "minus_measured": {"volume": 2.17, "a": 0.373, "b": 0.251, "c": 0.455, "β": 0.77}, "volume_above_measured_percent": 13.5, "vCPU_hours": 0.47, "longest_run": "Our DFT code, RPBE single point with band energies (34 atoms, 18 k-points, bands at 55 k-points): 53 s on 16 vCPUs (Intel Xeon)"}], "GGAs with dispersion forces": [{"method": "BEEF-vdW", "program": "VASP 6.6.1", "values": {"volume": 17.39, "a": 7.717, "b": 7.819, "c": 9.821, "β": 94.02}, "minus_measured": {"volume": 1.21, "a": 0.209, "b": 0.15, "c": 0.25, "β": 0.45}, "volume_above_measured_percent": 7.5}, {"method": "optB86b-vdW", "program": "VASP 6.6.1", "values": {"volume": 16.08, "a": 7.465, "b": 7.674, "c": 9.561, "β": 93.62}, "minus_measured": {"volume": -0.1, "a": -0.043, "b": 0.005, "c": -0.01, "β": 0.05}, "volume_above_measured_percent": -0.6}, {"method": "optB88-vdW", "program": "VASP 6.6.1", "values": {"volume": 16.27, "a": 7.501, "b": 7.699, "c": 9.599, "β": 93.64}, "minus_measured": {"volume": 0.09, "a": -0.007, "b": 0.03, "c": 0.028, "β": 0.07}, "volume_above_measured_percent": 0.6}, {"method": "PBE+D3", "program": "our DFT code", "values": {"volume": 16.28, "a": 7.506, "b": 7.697, "c": 9.603, "β": 93.75}, "minus_measured": {"volume": 0.1, "a": -0.002, "b": 0.028, "c": 0.032, "β": 0.18}, "volume_above_measured_percent": 0.7, "vCPU_hours": 0.28, "longest_run": "Our DFT code, PBE+D3 single point (34 atoms, 3×3×3 k-mesh, spin-polarised): 19 s on 16 vCPUs (AMD EPYC)"}, {"method": "rev-vdW-DF2", "program": "VASP 6.6.1", "values": {"volume": 16.17, "a": 7.486, "b": 7.682, "c": 9.581, "β": 93.61}, "minus_measured": {"volume": -0.01, "a": -0.022, "b": 0.013, "c": 0.01, "β": 0.04}, "volume_above_measured_percent": 0.0}, {"method": "revPBE+D3", "program": "our DFT code", "values": {"volume": 16.37, "a": 7.512, "b": 7.715, "c": 9.623, "β": 93.82}, "minus_measured": {"volume": 0.19, "a": 0.004, "b": 0.046, "c": 0.052, "β": 0.25}, "volume_above_measured_percent": 1.2, "vCPU_hours": 0.39, "longest_run": "Our DFT code, revPBE+D3 single point (34 atoms, 3×3×3 k-mesh, spin-polarised): 25 s on 16 vCPUs (Intel Xeon)"}, {"method": "rVV10", "program": "VASP 6.6.1", "values": {"volume": 16.47, "a": 7.528, "b": 7.733, "c": 9.641, "β": 93.59}, "minus_measured": {"volume": 0.29, "a": 0.02, "b": 0.064, "c": 0.07, "β": 0.02}, "volume_above_measured_percent": 1.8}, {"method": "vdW-DF-cx", "program": "VASP 6.6.1", "values": {"volume": 15.93, "a": 7.441, "b": 7.655, "c": 9.529, "β": 93.6}, "minus_measured": {"volume": -0.25, "a": -0.067, "b": -0.014, "c": -0.042, "β": 0.03}, "volume_above_measured_percent": -1.5}, {"method": "vdW-DF2", "program": "VASP 6.6.1", "values": {"volume": 17.54, "a": 7.711, "b": 7.865, "c": 9.851, "β": 93.71}, "minus_measured": {"volume": 1.36, "a": 0.203, "b": 0.196, "c": 0.28, "β": 0.14}, "volume_above_measured_percent": 8.4}, {"method": "vdW-DF3-opt2", "program": "VASP 6.6.1", "values": {"volume": 16.03, "a": 7.46, "b": 7.664, "c": 9.552, "β": 93.57}, "minus_measured": {"volume": -0.15, "a": -0.048, "b": -0.005, "c": -0.019, "β": 0.0}, "volume_above_measured_percent": -0.9}], "meta-GGAs": [{"method": "LAK", "program": "VASP 6.6.1", "values": {"volume": 16.69, "a": 7.592, "b": 7.723, "c": 9.701, "β": 93.65}, "minus_measured": {"volume": 0.51, "a": 0.084, "b": 0.054, "c": 0.13, "β": 0.08}, "volume_above_measured_percent": 3.2}, {"method": "MS2", "program": "VASP 6.6.1", "values": {"volume": 16.27, "a": 7.522, "b": 7.666, "c": 9.612, "β": 93.83}, "minus_measured": {"volume": 0.09, "a": 0.014, "b": -0.003, "c": 0.041, "β": 0.26}, "volume_above_measured_percent": 0.5}, {"method": "r²SCAN", "program": "our DFT code", "values": {"volume": 16.34, "a": 7.525, "b": 7.684, "c": 9.629, "β": 93.81}, "minus_measured": {"volume": 0.16, "a": 0.017, "b": 0.015, "c": 0.058, "β": 0.24}, "volume_above_measured_percent": 1.0, "vCPU_hours": 0.39, "longest_run": "Our DFT code, r²SCAN relaxation (34 atoms, 3×3×3 k-mesh, 9 steps): 20 s on 16 vCPUs (AMD EPYC)"}, {"method": "r²SCAN", "program": "VASP 6.6.1", "values": {"volume": 16.31, "a": 7.522, "b": 7.675, "c": 9.629, "β": 93.81}, "minus_measured": {"volume": 0.13, "a": 0.014, "b": 0.006, "c": 0.058, "β": 0.24}, "volume_above_measured_percent": 0.8}, {"method": "r²SCAN+D3", "program": "our DFT code", "values": {"volume": 16.03, "a": 7.461, "b": 7.651, "c": 9.567, "β": 93.79}, "minus_measured": {"volume": -0.15, "a": -0.047, "b": -0.018, "c": -0.004, "β": 0.22}, "volume_above_measured_percent": -0.9, "vCPU_hours": 0.33, "longest_run": "Our DFT code, r²SCAN+D3 relaxation (34 atoms, 3×3×3 k-mesh, 9 steps): 19 s on 16 vCPUs (AMD EPYC)"}, {"method": "r²SCAN+D4", "program": "our DFT code", "values": {"volume": 16.09, "a": 7.475, "b": 7.658, "c": 9.58, "β": 93.78}, "minus_measured": {"volume": -0.09, "a": -0.033, "b": -0.011, "c": 0.009, "β": 0.21}, "volume_above_measured_percent": -0.5, "vCPU_hours": 0.33, "longest_run": "Our DFT code, r²SCAN+D4 relaxation (34 atoms, 3×3×3 k-mesh, 10 steps): 18 s on 16 vCPUs (AMD EPYC)"}, {"method": "r²SCAN+rVV10", "program": "our DFT code", "values": {"volume": 15.92, "a": 7.435, "b": 7.641, "c": 9.55, "β": 93.78}, "minus_measured": {"volume": -0.26, "a": -0.073, "b": -0.028, "c": -0.021, "β": 0.21}, "volume_above_measured_percent": -1.6, "vCPU_hours": 0.77, "longest_run": "Our DFT code, r²SCAN+rVV10 single point with band energies (34 atoms, 3×3×3 k-mesh, bands at 70 k-points): 61 s on 16 vCPUs (Intel Xeon)"}, {"method": "SCAN", "program": "VASP 6.6.1", "values": {"volume": 16.17, "a": 7.497, "b": 7.657, "c": 9.597, "β": 93.77}, "minus_measured": {"volume": -0.01, "a": -0.011, "b": -0.012, "c": 0.026, "β": 0.2}, "volume_above_measured_percent": 0.0}], "functionals with a Hubbard U": [{"method": "PBE+U", "program": "our DFT code", "values": {"volume": 17.08, "a": 7.669, "b": 7.779, "c": 9.758, "β": 94.06}, "minus_measured": {"volume": 0.9, "a": 0.161, "b": 0.11, "c": 0.187, "β": 0.49}, "volume_above_measured_percent": 5.6, "vCPU_hours": 0.55, "longest_run": "Our DFT code, PBE+U relaxation (34 atoms, 3×3×3 k-mesh, 11 steps): 56 s on 16 vCPUs (Intel Xeon)"}], "hybrid functionals": [{"method": "B3LYP", "program": "our DFT code", "values": {"volume": 17.32, "a": 7.72, "b": 7.791, "c": 9.819, "β": 94.23}, "minus_measured": {"volume": 1.14, "a": 0.212, "b": 0.122, "c": 0.248, "β": 0.66}, "volume_above_measured_percent": 7.1, "vCPU_hours": 1.2, "longest_run": "Our DFT code, B3LYP relaxation (34 atoms, 8 k-points, 10 steps): 1.8 min on 16 vCPUs (AMD EPYC)"}, {"method": "HSE06", "program": "our DFT code", "values": {"volume": 16.6, "a": 7.596, "b": 7.698, "c": 9.675, "β": 94.09}, "minus_measured": {"volume": 0.42, "a": 0.088, "b": 0.029, "c": 0.104, "β": 0.52}, "volume_above_measured_percent": 2.6, "vCPU_hours": 1.1, "longest_run": "Our DFT code, HSE06 relaxation (34 atoms, 8 k-points, 8 steps): 91 s on 16 vCPUs (AMD EPYC)"}, {"method": "HSE06+D3", "program": "our DFT code", "values": {"volume": 15.72, "a": 7.418, "b": 7.604, "c": 9.5, "β": 93.88}, "minus_measured": {"volume": -0.46, "a": -0.09, "b": -0.065, "c": -0.071, "β": 0.31}, "volume_above_measured_percent": -2.8, "vCPU_hours": 1.2, "longest_run": "Our DFT code, HSE06+D3 relaxation (34 atoms, 8 k-points, 8 steps): 1.7 min on 16 vCPUs (AMD EPYC)"}, {"method": "HSEsol", "program": "our DFT code", "values": {"volume": 15.81, "a": 7.448, "b": 7.606, "c": 9.509, "β": 93.83}, "minus_measured": {"volume": -0.37, "a": -0.06, "b": -0.063, "c": -0.062, "β": 0.26}, "volume_above_measured_percent": -2.3, "vCPU_hours": 4.6, "longest_run": "Our DFT code, HSEsol relaxation (34 atoms, 8 k-points, 9 steps): 14 min on 16 vCPUs (AMD EPYC)"}, {"method": "PBE0", "program": "our DFT code", "values": {"volume": 16.56, "a": 7.586, "b": 7.695, "c": 9.667, "β": 94.07}, "minus_measured": {"volume": 0.38, "a": 0.078, "b": 0.026, "c": 0.096, "β": 0.5}, "volume_above_measured_percent": 2.3, "vCPU_hours": 1.2, "longest_run": "Our DFT code, PBE0 relaxation (34 atoms, 8 k-points, 8 steps): 2.3 min on 16 vCPUs (AMD EPYC)"}, {"method": "r²SCAN0", "program": "our DFT code", "values": {"volume": 16.14, "a": 7.502, "b": 7.641, "c": 9.598, "β": 93.93}, "minus_measured": {"volume": -0.04, "a": -0.006, "b": -0.028, "c": 0.027, "β": 0.36}, "volume_above_measured_percent": -0.2, "vCPU_hours": 1.3, "longest_run": "Our DFT code, r²SCAN0 relaxation (34 atoms, 8 k-points, 8 steps): 2.6 min on 16 vCPUs (Intel Xeon)"}, {"method": "r²SCANh", "program": "our DFT code", "values": {"volume": 16.26, "a": 7.516, "b": 7.666, "c": 9.617, "β": 93.87}, "minus_measured": {"volume": 0.08, "a": 0.008, "b": -0.003, "c": 0.046, "β": 0.3}, "volume_above_measured_percent": 0.5, "vCPU_hours": 1.1, "longest_run": "Our DFT code, r²SCANh relaxation (34 atoms, 8 k-points, 7 steps): 69 s on 16 vCPUs (AMD EPYC)"}]}, "without_a_value": [{"methods": ["r²SCAN in ABINIT"]}, {"methods": ["revTPSS in VASP"], "why": "It gave no result. The electrons did not reach self-consistency."}, {"methods": ["r²SCAN-L in VASP"], "why": "Our set-up doesn't run it."}, {"methods": ["OFR2 in VASP"], "why": "Our set-up doesn't run it."}]}